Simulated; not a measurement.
{"formula": "Ni2MnIn", "space_group": "Fm-3m", "property": "magnetic order and moments", "units": {"net spin moment": "μB per formula unit"}, "notes": ["A real order can be non-collinear, or repeat over a longer distance than any of the few arrangements that are calculated.", "A measured moment includes the orbital part, which a calculation without spin–orbit coupling leaves out.", "The measured volume is a single paper's, mostly at room temperature, and other papers' can differ from it by 1 or 2%.", "A ground state's net spin moment is of the spins alone.", "The starting structure is a measured one from the Crystallography Open Database, with 4 atoms in the primitive cell.", "Each ground state has the lowest of a few collinear magnetic orders, which needn't be the real crystal's.", "A method without structure_from relaxed the crystal itself. Its time sums all of its runs on this crystal, with any search of magnetic orders. A method with structure_from starts from that ground state, whose runs its time leaves out, and so does one with relaxed_again_from, which then relaxes the crystal by its own method. Runs on elements and free atoms, which many crystals share, are mostly left out too. Machines differ, so like runs' times can differ severalfold. K-points are counted before symmetry."], "measured": [{"quantity": "magnetic order of Mn", "value": "ferromagnetic", "conditions": "of the Mn moments, down to 5 K, by SQUID magnetometry, on a polycrystal", "source": "Priolkar et al., arXiv:1104.0297, 2011"}, {"quantity": "net moment", "value": 4.4, "source": "quoted by Sakon et al., Materials, 2020"}], "calculated": {"the local density approximation": [{"method": "LDA", "program": "our DFT code", "values": {"magnetic order of Mn": "ferromagnetic", "net spin moment": 3.95}, "minus_measured": {"net spin moment": -0.45}, "volume_above_measured_percent": -9.4, "vCPU_hours": 0.18, "longest_run": "Our DFT code, LDA single point (16 atoms, 216 k-points, spin-polarised, light settings): 24 s on 4 vCPUs (Intel Xeon)"}], "GGAs": [{"method": "AM05", "program": "VASP 6.6.1", "values": {"magnetic order of Mn": "ferromagnetic", "net spin moment": 4.16}, "minus_measured": {"net spin moment": -0.24}, "volume_above_measured_percent": -5.8}, {"method": "BLYP", "program": "our DFT code", "values": {"magnetic order of Mn": "ferromagnetic", "net spin moment": 4.25}, "minus_measured": {"net spin moment": -0.15}, "volume_above_measured_percent": 4.4, "vCPU_hours": 1.2, "longest_run": "Our DFT code, BLYP relaxation (8 atoms, 864 k-points, spin-polarised, 6 steps): 3.6 min on 16 vCPUs (AMD EPYC)"}, {"method": "PBE", "program": "VASP 6.6.1", "values": {"magnetic order of Mn": "ferromagnetic", "net spin moment": 4.23}, "minus_measured": {"net spin moment": -0.17}, "volume_above_measured_percent": -0.7}, {"method": "PBE", "program": "our DFT code", "values": {"magnetic order of Mn": "ferromagnetic", "net spin moment": 4.27}, "minus_measured": {"net spin moment": -0.13}, "volume_above_measured_percent": -0.7, "vCPU_hours": 0.15, "longest_run": "Our DFT code, PBE relaxation (4 atoms, 16×16×16 k-mesh, spin-polarised, 5 steps): 17 s on 4 vCPUs (AMD EPYC)"}, {"method": "PBEsol", "program": "our DFT code", "values": {"magnetic order of Mn": "ferromagnetic", "net spin moment": 4.15}, "minus_measured": {"net spin moment": -0.25}, "volume_above_measured_percent": -5.7, "vCPU_hours": 0.2, "longest_run": "Our DFT code, PBEsol single point (8 atoms, 864 k-points, spin-polarised): 20 s on 4 vCPUs (AMD EPYC)"}, {"method": "PBEsol", "program": "VASP 6.6.1", "values": {"magnetic order of Mn": "ferromagnetic", "net spin moment": 4.17}, "minus_measured": {"net spin moment": -0.23}, "volume_above_measured_percent": -5.6}, {"method": "revPBE", "program": "our DFT code", "values": {"magnetic order of Mn": "ferromagnetic", "net spin moment": 4.33}, "minus_measured": {"net spin moment": -0.07}, "volume_above_measured_percent": 1.7, "vCPU_hours": 0.17, "longest_run": "Our DFT code, revPBE single point (16 atoms, 128 k-points, spin-polarised, light settings): 18 s on 4 vCPUs (AMD EPYC)"}, {"method": "RPBE", "program": "our DFT code", "values": {"magnetic order of Mn": "ferromagnetic", "net spin moment": 4.37}, "minus_measured": {"net spin moment": -0.03}, "volume_above_measured_percent": 2.7, "vCPU_hours": 0.18, "longest_run": "Our DFT code, RPBE single point (16 atoms, 128 k-points, spin-polarised, light settings): 17 s on 4 vCPUs (Intel Xeon)"}], "GGAs with dispersion forces": [{"method": "BEEF-vdW", "program": "VASP 6.6.1", "values": {"magnetic order of Mn": "ferromagnetic", "net spin moment": 4.38}, "minus_measured": {"net spin moment": -0.02}, "volume_above_measured_percent": 1.9}, {"method": "optB86b-vdW", "program": "VASP 6.6.1", "values": {"magnetic order of Mn": "ferromagnetic", "net spin moment": 4.16}, "minus_measured": {"net spin moment": -0.24}, "volume_above_measured_percent": -3.4}, {"method": "optB88-vdW", "program": "VASP 6.6.1", "values": {"magnetic order of Mn": "ferromagnetic", "net spin moment": 4.16}, "minus_measured": {"net spin moment": -0.24}, "volume_above_measured_percent": -1.5}, {"method": "PBE+D3", "program": "our DFT code", "values": {"magnetic order of Mn": "ferromagnetic", "net spin moment": 4.2}, "minus_measured": {"net spin moment": -0.2}, "volume_above_measured_percent": -4.0, "vCPU_hours": 0.21, "longest_run": "Our DFT code, PBE+D3 single point (16 atoms, 256 k-points, spin-polarised, light settings): 23 s on 4 vCPUs (Intel Xeon)"}, {"method": "rev-vdW-DF2", "program": "VASP 6.6.1", "values": {"magnetic order of Mn": "ferromagnetic", "net spin moment": 4.15}, "minus_measured": {"net spin moment": -0.25}, "volume_above_measured_percent": -3.0}, {"method": "revPBE+D3", "program": "our DFT code", "caution": "Some of these results are doubtful; see the notes after them.", "values": {"magnetic order of Mn": "ferromagnetic", "net spin moment": 4.22}, "minus_measured": {"net spin moment": -0.18}, "volume_above_measured_percent": -4.7, "vCPU_hours": 0.28, "longest_run": "Our DFT code, revPBE+D3 single point (16 atoms, 216 k-points, spin-polarised, light settings): 28 s on 4 vCPUs (Intel Xeon)", "notes_on_the_results": {"notes": ["D3's coefficients change steeply with this crystal's size, which may have given it a false cell, energy, modulus or magnetic order."]}}, {"method": "rVV10", "program": "VASP 6.6.1", "values": {"magnetic order of Mn": "ferromagnetic", "net spin moment": 4.15}, "minus_measured": {"net spin moment": -0.25}, "volume_above_measured_percent": 0.3}, {"method": "vdW-DF-cx", "program": "VASP 6.6.1", "values": {"magnetic order of Mn": "ferromagnetic", "net spin moment": 4.21}, "minus_measured": {"net spin moment": -0.19}, "volume_above_measured_percent": -4.7}, {"method": "vdW-DF2", "program": "VASP 6.6.1", "values": {"magnetic order of Mn": "ferromagnetic", "net spin moment": 4.22}, "minus_measured": {"net spin moment": -0.18}, "volume_above_measured_percent": 7.5}, {"method": "vdW-DF3-opt2", "program": "VASP 6.6.1", "values": {"magnetic order of Mn": "ferromagnetic", "net spin moment": 4.13}, "minus_measured": {"net spin moment": -0.27}, "volume_above_measured_percent": -3.5}], "meta-GGAs": [{"method": "LAK", "program": "VASP 6.6.1", "values": {"magnetic order of Mn": "ferromagnetic", "net spin moment": 5.53}, "minus_measured": {"net spin moment": 1.13}, "volume_above_measured_percent": 4.3}, {"method": "MS2", "program": "VASP 6.6.1", "notes": ["In our tests on magnetic metals, MS2's runs in VASP on one structure settled in states up to 0.17 eV per atom apart."], "values": {"magnetic order of Mn": "ferromagnetic", "net spin moment": 5.14}, "minus_measured": {"net spin moment": 0.74}, "volume_above_measured_percent": -3.7}, {"method": "revTPSS", "program": "VASP 6.6.1", "values": {"magnetic order of Mn": "ferromagnetic", "net spin moment": 4.35}, "minus_measured": {"net spin moment": -0.05}, "volume_above_measured_percent": -5.6}, {"method": "r²SCAN", "program": "our DFT code", "notes": ["In our tests r²SCAN made most magnetic metals' net moments too large, a few by over half. A weak moment can be several times too large, and even a large one may not be real."], "values": {"magnetic order of Mn": "ferromagnetic", "net spin moment": 4.84}, "minus_measured": {"net spin moment": 0.44}, "volume_above_measured_percent": -2.4, "vCPU_hours": 0.23, "longest_run": "Our DFT code, r²SCAN single point (16 atoms, 128 k-points, spin-polarised, light settings): 23 s on 4 vCPUs (AMD EPYC)"}, {"method": "r²SCAN", "program": "VASP 6.6.1", "notes": ["In our tests r²SCAN made most magnetic metals' net moments too large, a few by over half. A weak moment can be several times too large, and even a large one may not be real."], "values": {"magnetic order of Mn": "ferromagnetic", "net spin moment": 4.94}, "minus_measured": {"net spin moment": 0.54}, "volume_above_measured_percent": -2.2}, {"method": "r²SCAN", "program": "ABINIT 10.8.3", "notes": ["In our tests r²SCAN made most magnetic metals' net moments too large, a few by over half. A weak moment can be several times too large, and even a large one may not be real."], "values": {"magnetic order of Mn": "ferromagnetic", "net spin moment": 4.92}, "minus_measured": {"net spin moment": 0.52}, "volume_above_measured_percent": -1.9}, {"method": "r²SCAN+D3", "program": "our DFT code", "notes": ["In our tests, without D3, r²SCAN made most magnetic metals' net moments too large, a few by over half. A weak moment can be several times too large, and even a large one may not be real."], "values": {"magnetic order of Mn": "ferromagnetic", "net spin moment": 4.79}, "minus_measured": {"net spin moment": 0.39}, "volume_above_measured_percent": -3.8, "vCPU_hours": 0.29, "longest_run": "Our DFT code, r²SCAN+D3 single point (8 atoms, 864 k-points, spin-polarised): 22 s on 4 vCPUs (AMD EPYC)"}, {"method": "r²SCAN+D4", "program": "our DFT code", "notes": ["In our tests, without D4, r²SCAN made most magnetic metals' net moments too large, a few by over half. A weak moment can be several times too large, and even a large one may not be real."], "values": {"magnetic order of Mn": "ferromagnetic", "net spin moment": 4.81}, "minus_measured": {"net spin moment": 0.41}, "volume_above_measured_percent": -3.2, "vCPU_hours": 0.27, "longest_run": "Our DFT code, r²SCAN+D4 single point (16 atoms, 216 k-points, spin-polarised, light settings): 30 s on 4 vCPUs (Intel Xeon)"}, {"method": "r²SCAN+rVV10", "program": "our DFT code", "notes": ["In our tests, without rVV10, r²SCAN made most magnetic metals' net moments too large, a few by over half. A weak moment can be several times too large, and even a large one may not be real."], "values": {"magnetic order of Mn": "ferromagnetic", "net spin moment": 4.81}, "minus_measured": {"net spin moment": 0.41}, "volume_above_measured_percent": -3.6, "vCPU_hours": 0.3, "longest_run": "Our DFT code, r²SCAN+rVV10 single point (8 atoms, 432 k-points, spin-polarised, light settings): 19 s on 4 vCPUs (AMD EPYC)"}], "hybrid functionals": [{"method": "B3LYP", "program": "our DFT code", "qualified_as": {"magnetic order of Mn": "undecided"}, "notes": ["In a magnetic alloy or element, B3LYP has several states of the d orbitals, and one of lower symmetry may lie below this one. In our tests in HSE06 one did in four of eight such metals, by 0.04 to 0.21 eV per atom. Opposed spins can themselves lower the symmetry and reach such a state, so the difference between the two orders may be off by as much."], "values": {"magnetic order of Mn": "ferromagnetic", "net spin moment": 5.13}, "minus_measured": {"net spin moment": 0.73}, "volume_above_measured_percent": 3.8, "vCPU_hours": 9.5, "longest_run": "Our DFT code, B3LYP relaxation (8 atoms, 256 k-points, spin-polarised, 6 steps): 12 min on 16 vCPUs (AMD EPYC)"}, {"method": "HSE06", "program": "our DFT code", "notes": ["In a magnetic alloy or element, HSE06 has several states of the d orbitals, and one of lower symmetry may lie below this one. In our tests in HSE06 one did in four of eight such metals, by 0.04 to 0.21 eV per atom. Opposed spins can themselves lower the symmetry and reach such a state, so the difference between the two orders may be off by as much."], "values": {"magnetic order of Mn": "ferromagnetic", "net spin moment": 6.0}, "minus_measured": {"net spin moment": 1.6}, "volume_above_measured_percent": 2.0, "vCPU_hours": 6.5, "longest_run": "Our DFT code, HSE06 relaxation (8 atoms, 256 k-points, spin-polarised, 5 steps): 7.5 min on 16 vCPUs (AMD EPYC)"}, {"method": "HSE06+D3", "program": "our DFT code", "notes": ["In a magnetic alloy or element, HSE06+D3 has several states of the d orbitals, and one of lower symmetry may lie below this one. In our tests in HSE06 one did in four of eight such metals, by 0.04 to 0.21 eV per atom. Opposed spins can themselves lower the symmetry and reach such a state, so the difference between the two orders may be off by as much."], "caution": "Some of these results are doubtful; see the notes after them.", "values": {"magnetic order of Mn": "ferromagnetic", "net spin moment": 6.0}, "minus_measured": {"net spin moment": 1.6}, "volume_above_measured_percent": -2.1, "vCPU_hours": 7.7, "longest_run": "Our DFT code, HSE06+D3 relaxation (8 atoms, 256 k-points, spin-polarised, 4 steps): 12 min on 16 vCPUs (Intel Xeon)", "notes_on_the_results": {"notes": ["D3's coefficients change steeply with this crystal's size, which may have given it a false cell, energy, modulus or magnetic order."]}}, {"method": "HSEsol", "program": "our DFT code", "notes": ["In a magnetic alloy or element, HSEsol has several states of the d orbitals, and one of lower symmetry may lie below this one. In our tests in HSE06 one did in four of eight such metals, by 0.04 to 0.21 eV per atom. Opposed spins can themselves lower the symmetry and reach such a state, so the difference between the two orders may be off by as much."], "values": {"magnetic order of Mn": "ferromagnetic", "net spin moment": 6.0}, "minus_measured": {"net spin moment": 1.6}, "volume_above_measured_percent": -1.7, "vCPU_hours": 5.4, "longest_run": "Our DFT code, HSEsol relaxation (8 atoms, 256 k-points, spin-polarised, 4 steps): 7.8 min on 16 vCPUs (AMD EPYC)"}, {"method": "PBE0", "program": "our DFT code", "notes": ["In a magnetic alloy or element, PBE0 has several states of the d orbitals, and one of lower symmetry may lie below this one. In our tests in HSE06 one did in four of eight such metals, by 0.04 to 0.21 eV per atom. Opposed spins can themselves lower the symmetry and reach such a state, so the difference between the two orders may be off by as much."], "values": {"magnetic order of Mn": "ferromagnetic", "net spin moment": 6.0}, "minus_measured": {"net spin moment": 1.6}, "volume_above_measured_percent": 1.9, "vCPU_hours": 11, "longest_run": "Our DFT code, PBE0 relaxation (8 atoms, 256 k-points, spin-polarised, 5 steps): 13 min on 16 vCPUs (AMD EPYC)"}, {"method": "r²SCAN0", "program": "our DFT code", "notes": ["In a magnetic alloy or element, r²SCAN0 has several states of the d orbitals, and one of lower symmetry may lie below this one. In our tests in HSE06 one did in four of eight such metals, by 0.04 to 0.21 eV per atom. Opposed spins can themselves lower the symmetry and reach such a state, so the difference between the two orders may be off by as much."], "values": {"magnetic order of Mn": "ferromagnetic", "net spin moment": 6.01}, "minus_measured": {"net spin moment": 1.61}, "volume_above_measured_percent": 0.9, "vCPU_hours": 9.1, "longest_run": "Our DFT code, r²SCAN0 relaxation (8 atoms, 256 k-points, spin-polarised, 5 steps): 14 min on 16 vCPUs (AMD EPYC)"}, {"method": "r²SCANh", "program": "our DFT code", "notes": ["In a magnetic alloy or element, r²SCANh has several states of the d orbitals, and one of lower symmetry may lie below this one. In our tests in HSE06 one did in four of eight such metals, by 0.04 to 0.21 eV per atom. Opposed spins can themselves lower the symmetry and reach such a state, so the difference between the two orders may be off by as much."], "values": {"magnetic order of Mn": "ferromagnetic", "net spin moment": 5.98}, "minus_measured": {"net spin moment": 1.58}, "volume_above_measured_percent": 0.2, "vCPU_hours": 9.2, "longest_run": "Our DFT code, r²SCANh relaxation (8 atoms, 256 k-points, spin-polarised, 4 steps): 17 min on 16 vCPUs (Intel Xeon)"}]}, "without_a_value": [{"methods": ["PBE+U in our DFT code"], "why": "Our set-up doesn't run it: PBE+U's Hubbard U and elements' energies were fitted to oxides, and don't hold in an alloy."}, {"methods": ["SCAN in VASP"], "why": "Our set-up doesn't run it."}, {"methods": ["r²SCAN-L in VASP"], "why": "Our set-up doesn't run it."}, {"methods": ["OFR2 in VASP"], "why": "Our set-up doesn't run it."}], "notes_on_the_results": {"notes": ["A ground state's magnetic order of Mn is among collinear orders.", "A hybrid's magnetic order of Mn is among a few collinear orders from r²SCAN's search."]}}